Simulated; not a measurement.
{"formula": "PtSi", "space_group": "Pnma", "property": "formation and cohesive energy", "units": {"formation energy": "eV per atom", "cohesive energy": "eV per atom"}, "notes": ["A measured enthalpy of formation is usually for about 298 K, and from the elements in their standard states. It includes zero-point motion and the heat that the compound and its elements take up from 0 K, which a calculated formation energy leaves out.", "The measured volume is a single paper's, mostly at room temperature, and other papers' can differ from it by 1 or 2%.", "The starting structure is a measured one from the Crystallography Open Database, with 8 atoms in the primitive cell.", "A method without structure_from relaxed the crystal itself. Its time sums all of its runs on this crystal, with any search of magnetic orders. A method with structure_from starts from that ground state, whose runs its time leaves out, and so does one with relaxed_again_from, which then relaxes the crystal by its own method. Runs on elements and free atoms, which many crystals share, are mostly left out too. Machines differ, so like runs' times can differ severalfold. K-points are counted before symmetry."], "measured": [{"quantity": "enthalpy of formation", "value": -0.62, "conditions": "at 298 K, taken here to be of the form with space group Pnma", "source": "quoted by Beckstein et al., arXiv:cond-mat/0008200, 2000"}, {"quantity": "cohesive energy", "value": 5.88, "conditions": "as an enthalpy, which we made from the first enthalpy of formation above and the elements' measured enthalpies of atomisation at 298 K", "source": "for the elements, Li, A Compendium of Geochemistry, 2000, Table I-2, mostly from the NBS tables of 1982; Cox et al., CODATA Key Values for Thermodynamics, 1989", "remark": "Vibrations, and the free atoms' spin–orbit coupling, usually put such a value below the cohesive energy that is calculated without them, most of all with light or with heavy elements."}], "calculated": {"learned potentials": [{"method": "MACE-MPA-0 (a learned potential that was trained on PBE), at its own relaxed structure and not DFT's", "program": "UPET 0.3.1; MACE 0.3.16; ASE 3.30", "values": {"formation energy": -0.691}, "minus_measured": {"formation energy": -0.071}, "vCPU_hours": 0.3, "longest_run": "The learned potentials MACE-MPA-0, PET-MAD, PET-OMat and PET-OMATPES, relaxation in each (22 atoms): 38 s on 4 vCPUs (AMD EPYC)", "time_is_shared_with": ["PET-MAD", "PET-OMATPES", "PET-OMat"]}, {"method": "PET-MAD (a learned potential that was trained on r²SCAN), at its own relaxed structure and not DFT's", "program": "UPET 0.3.1; MACE 0.3.16; ASE 3.30", "values": {"formation energy": -0.694}, "minus_measured": {"formation energy": -0.074}, "vCPU_hours": 0.3, "longest_run": "The learned potentials MACE-MPA-0, PET-MAD, PET-OMat and PET-OMATPES, relaxation in each (22 atoms): 38 s on 4 vCPUs (AMD EPYC)", "time_is_shared_with": ["PET-OMATPES", "PET-OMat", "MACE-MPA-0"]}, {"method": "PET-OMat (a learned potential that was trained on PBE), at its own relaxed structure and not DFT's", "program": "UPET 0.3.1; MACE 0.3.16; ASE 3.30", "values": {"formation energy": -0.666}, "minus_measured": {"formation energy": -0.046}, "vCPU_hours": 0.3, "longest_run": "The learned potentials MACE-MPA-0, PET-MAD, PET-OMat and PET-OMATPES, relaxation in each (22 atoms): 38 s on 4 vCPUs (AMD EPYC)", "time_is_shared_with": ["PET-MAD", "PET-OMATPES", "MACE-MPA-0"]}, {"method": "PET-OMATPES (a learned potential that was trained on r²SCAN), at its own relaxed structure and not DFT's", "program": "UPET 0.3.1; MACE 0.3.16; ASE 3.30", "values": {"formation energy": -0.701}, "minus_measured": {"formation energy": -0.081}, "vCPU_hours": 0.3, "longest_run": "The learned potentials MACE-MPA-0, PET-MAD, PET-OMat and PET-OMATPES, relaxation in each (22 atoms): 38 s on 4 vCPUs (AMD EPYC)", "time_is_shared_with": ["PET-MAD", "PET-OMat", "MACE-MPA-0"]}], "the local density approximation": [{"method": "LDA", "program": "our DFT code", "notes": ["Its PAW files were made for PBE, and in tests two programs' LDA formation energies typically differed by 0.01 eV per atom, and by 0.02 in oxides."], "values": {"formation energy": -0.741}, "minus_measured": {"formation energy": -0.121}, "volume_above_measured_percent": -1.0, "vCPU_hours": 0.12, "longest_run": "Our DFT code, LDA single point with band energies (8 atoms, 400 k-points, bands at 307 k-points): 18 s on 4 vCPUs (Intel Xeon)"}], "GGAs": [{"method": "AM05", "program": "VASP 6.6.1", "values": {"formation energy": -0.751}, "minus_measured": {"formation energy": -0.131}, "volume_above_measured_percent": -0.1}, {"method": "BLYP", "program": "our DFT code", "values": {"formation energy": -0.524}, "minus_measured": {"formation energy": 0.096}, "volume_above_measured_percent": 11.4, "vCPU_hours": 0.16, "longest_run": "Our DFT code, BLYP relaxation (8 atoms, 320 k-points, 8 steps): 18 s on 4 vCPUs (Intel Xeon)"}, {"method": "PBE", "program": "VASP 6.6.1", "values": {"formation energy": -0.667}, "minus_measured": {"formation energy": -0.047}, "volume_above_measured_percent": 4.0}, {"method": "PBE", "program": "our DFT code", "values": {"formation energy": -0.667}, "minus_measured": {"formation energy": -0.047}, "volume_above_measured_percent": 4.0, "vCPU_hours": 0.13, "longest_run": "Our DFT code, PBE relaxation (8 atoms, 320 k-points, 7 steps): 30 s on 4 vCPUs (Intel Xeon)"}, {"method": "PBEsol", "program": "our DFT code", "values": {"formation energy": -0.734}, "minus_measured": {"formation energy": -0.114}, "volume_above_measured_percent": 0.7, "vCPU_hours": 0.079, "longest_run": "Our DFT code, PBEsol relaxation (8 atoms, 320 k-points, 7 steps): 15 s on 4 vCPUs (Intel Xeon)"}, {"method": "PBEsol", "program": "VASP 6.6.1", "values": {"formation energy": -0.737}, "minus_measured": {"formation energy": -0.117}, "volume_above_measured_percent": 0.7}, {"method": "revPBE", "program": "our DFT code", "values": {"formation energy": -0.651}, "minus_measured": {"formation energy": -0.031}, "volume_above_measured_percent": 5.1, "vCPU_hours": 0.11, "longest_run": "Our DFT code, revPBE single point with band energies (8 atoms, 350 k-points, bands at 307 k-points): 17 s on 4 vCPUs (Intel Xeon)"}, {"method": "RPBE", "program": "our DFT code", "values": {"formation energy": -0.644}, "minus_measured": {"formation energy": -0.024}, "volume_above_measured_percent": 5.6, "vCPU_hours": 0.12, "longest_run": "Our DFT code, RPBE single point (8 atoms, 672 k-points): 20 s on 4 vCPUs (Intel Xeon)"}], "GGAs with dispersion forces": [{"method": "BEEF-vdW", "program": "VASP 6.6.1", "values": {"formation energy": -0.592}, "minus_measured": {"formation energy": 0.028}, "volume_above_measured_percent": 4.9, "notes_on_the_results": {"notes": ["Its formation energy is from fcc Pt (space group Fm-3m, ferromagnetic in BEEF-vdW, unlike the real metal) and Si (space group Fd-3m)."]}}, {"method": "optB86b-vdW", "program": "VASP 6.6.1", "values": {"formation energy": -0.646}, "minus_measured": {"formation energy": -0.026}, "volume_above_measured_percent": 3.0}, {"method": "optB88-vdW", "program": "VASP 6.6.1", "values": {"formation energy": -0.588}, "minus_measured": {"formation energy": 0.032}, "volume_above_measured_percent": 5.3}, {"method": "PBE+D3", "program": "our DFT code", "values": {"formation energy": -0.712}, "minus_measured": {"formation energy": -0.092}, "volume_above_measured_percent": 0.5, "vCPU_hours": 0.097, "longest_run": "Our DFT code, PBE+D3 single point (8 atoms, 756 k-points): 19 s on 4 vCPUs (Intel Xeon)"}, {"method": "rev-vdW-DF2", "program": "VASP 6.6.1", "values": {"formation energy": -0.649}, "minus_measured": {"formation energy": -0.029}, "volume_above_measured_percent": 3.2}, {"method": "revPBE+D3", "program": "our DFT code", "values": {"formation energy": -0.748}, "minus_measured": {"formation energy": -0.128}, "volume_above_measured_percent": -1.6, "vCPU_hours": 0.12, "longest_run": "Our DFT code, revPBE+D3 single point (8 atoms, 720 k-points): 18 s on 4 vCPUs (Intel Xeon)"}, {"method": "rVV10", "program": "VASP 6.6.1", "values": {"formation energy": -0.545}, "minus_measured": {"formation energy": 0.075}, "volume_above_measured_percent": 7.5}, {"method": "vdW-DF-cx", "program": "VASP 6.6.1", "values": {"formation energy": -0.681}, "minus_measured": {"formation energy": -0.061}, "volume_above_measured_percent": 1.7}, {"method": "vdW-DF2", "program": "VASP 6.6.1", "values": {"formation energy": -0.418}, "minus_measured": {"formation energy": 0.202}, "volume_above_measured_percent": 16.4}, {"method": "vdW-DF3-opt2", "program": "VASP 6.6.1", "values": {"formation energy": -0.655}, "minus_measured": {"formation energy": -0.035}, "volume_above_measured_percent": 2.9}, {"method": "BEEF-vdW, with its ensemble's spread", "program": "VASP 6.6.1", "relaxed_again_from": "r²SCAN", "uncertainty_of_the_calculation": {"formation energy": 0.15}, "values": {"formation energy": -0.592}, "minus_measured": {"formation energy": 0.028}}], "meta-GGAs": [{"method": "LAK", "program": "VASP 6.6.1", "notes": ["Its formation energy is from fcc Pt (space group Fm-3m, ferromagnetic in LAK, unlike the real metal) and Si (space group Fd-3m)."], "values": {"formation energy": -0.577}, "minus_measured": {"formation energy": 0.043}, "volume_above_measured_percent": 4.4}, {"method": "MS2", "program": "VASP 6.6.1", "values": {"formation energy": -0.556}, "minus_measured": {"formation energy": 0.064}, "volume_above_measured_percent": 0.2}, {"method": "OFR2", "program": "VASP 6.6.1", "notes": ["In our tests this functional took one or more elements, which it isn't run on, to energies that seem too low by over 0.1 eV per atom. A compound could do the same."], "values": {"formation energy": -0.662}, "minus_measured": {"formation energy": -0.042}, "volume_above_measured_percent": 1.3}, {"method": "revTPSS", "program": "VASP 6.6.1", "notes": ["In our tests this functional took one or more elements, which it isn't run on, to energies that seem too low by over 0.1 eV per atom. A compound could do the same."], "values": {"formation energy": -0.695}, "minus_measured": {"formation energy": -0.075}, "volume_above_measured_percent": 0.1}, {"method": "r²SCAN", "program": "our DFT code", "values": {"formation energy": -0.69, "cohesive energy": 5.86}, "minus_measured": {"formation energy": -0.07, "cohesive energy": -0.02}, "volume_above_measured_percent": 1.9, "vCPU_hours": 0.25, "longest_run": "Our DFT code, r²SCAN single point (8 atoms, 280 k-points, spin-polarised, light settings): 14 s on 4 vCPUs (Intel Xeon)"}, {"method": "r²SCAN", "program": "VASP 6.6.1", "values": {"formation energy": -0.687, "cohesive energy": 5.85}, "minus_measured": {"formation energy": -0.067, "cohesive energy": -0.03}, "volume_above_measured_percent": 1.9}, {"method": "r²SCAN", "program": "ABINIT 10.8.3", "values": {"formation energy": -0.693}, "minus_measured": {"formation energy": -0.073}, "volume_above_measured_percent": 2.2}, {"method": "r²SCAN+D3", "program": "our DFT code", "values": {"formation energy": -0.71}, "minus_measured": {"formation energy": -0.09}, "volume_above_measured_percent": 0.4, "vCPU_hours": 0.18, "longest_run": "Our DFT code, r²SCAN+D3 single point (8 atoms, 756 k-points): 16 s on 4 vCPUs (Intel Xeon)"}, {"method": "r²SCAN+D4", "program": "our DFT code", "values": {"formation energy": -0.704}, "minus_measured": {"formation energy": -0.084}, "volume_above_measured_percent": 1.0, "vCPU_hours": 0.22, "longest_run": "Our DFT code, r²SCAN+D4 relaxation (8 atoms, 320 k-points, 6 steps): 15 s on 16 vCPUs (Intel Xeon)"}, {"method": "r²SCAN+rVV10", "program": "our DFT code", "values": {"formation energy": -0.685, "cohesive energy": 6.15}, "minus_measured": {"formation energy": -0.065, "cohesive energy": 0.27}, "volume_above_measured_percent": 1.1, "vCPU_hours": 0.22, "longest_run": "Our DFT code, r²SCAN+rVV10 single point (8 atoms, 756 k-points): 21 s on 4 vCPUs (Intel Xeon)"}, {"method": "r²SCAN-L", "program": "VASP 6.6.1", "notes": ["In our tests this functional took one or more elements, which it isn't run on, to energies that seem too low by over 0.1 eV per atom. A compound could do the same."], "values": {"formation energy": -0.554}, "minus_measured": {"formation energy": 0.066}, "volume_above_measured_percent": 4.1}, {"method": "SCAN", "program": "VASP 6.6.1", "notes": ["Its formation energy is from fcc Pt (space group Fm-3m, ferromagnetic in SCAN, unlike the real metal) and Si (space group Fd-3m)."], "values": {"formation energy": -0.812}, "minus_measured": {"formation energy": -0.192}, "volume_above_measured_percent": -0.1}, {"method": "r²SCAN+rVV10, corrected for spin–orbit coupling", "program": "our DFT code", "structure_from": "r²SCAN+rVV10", "spin_orbit_shift_from": {"formation energy": "r²SCAN+rVV10+SOC in our DFT code", "cohesive energy": "r²SCAN+rVV10+SOC in our DFT code"}, "values": {"formation energy": -0.66, "cohesive energy": 5.85}, "minus_measured": {"formation energy": -0.04, "cohesive energy": -0.03}, "vCPU_hours": 0.11, "longest_run": "Our DFT code, r²SCAN+rVV10+SOC single point with density of states (8 atoms, 250 k-points, 2,000-point k-mesh for the density of states): 25 s on 16 vCPUs (Intel Xeon)"}, {"method": "r²SCAN, corrected for spin–orbit coupling", "program": "our DFT code", "structure_from": "r²SCAN", "spin_orbit_shift_from": {"formation energy": "r²SCAN+SOC in our DFT code", "cohesive energy": "r²SCAN+SOC in our DFT code"}, "values": {"formation energy": -0.665, "cohesive energy": 5.56}, "minus_measured": {"formation energy": -0.045, "cohesive energy": -0.32}, "vCPU_hours": 0.058, "longest_run": "Our DFT code, r²SCAN+SOC single point with density of states (8 atoms, 180 k-points, 1,440-point k-mesh for the density of states): 13 s on 16 vCPUs (Intel Xeon)"}], "hybrid functionals": [{"method": "B3LYP", "program": "our DFT code", "values": {"formation energy": -0.626}, "minus_measured": {"formation energy": -0.006}, "volume_above_measured_percent": 6.9, "vCPU_hours": 1.9, "longest_run": "Our DFT code, B3LYP relaxation (8 atoms, 108 k-points, 7 steps): 3.2 min on 16 vCPUs (Intel Xeon)", "notes_on_the_results": {"notes": ["Its formation energy is from fcc Pt (space group Fm-3m, ferromagnetic in the lowest state that our search found in B3LYP, unlike the real metal) and Si (space group Fd-3m)."]}}, {"method": "HSE06", "program": "our DFT code", "notes": ["Its formation energy is from fcc Pt (space group Fm-3m, ferromagnetic in the lowest state that our search found in HSE06, unlike the real metal; the moments lower it by about 40 meV per atom) and Si (space group Fd-3m)."], "values": {"formation energy": -0.782}, "minus_measured": {"formation energy": -0.162}, "volume_above_measured_percent": 1.0, "vCPU_hours": 1.1, "longest_run": "Our DFT code, HSE06 relaxation (8 atoms, 108 k-points, 4 steps): 76 s on 16 vCPUs (AMD EPYC)"}, {"method": "HSE06", "program": "VASP 6.6.1", "notes": ["Its formation energy is from fcc Pt (space group Fm-3m, ferromagnetic in the lowest state that our search found in HSE06, unlike the real metal; the moments lower it by about 40 meV per atom) and Si (space group Fd-3m)."], "values": {"formation energy": -0.772}, "minus_measured": {"formation energy": -0.152}, "volume_above_measured_percent": 0.9}, {"method": "HSE06+D3", "program": "our DFT code", "values": {"formation energy": -0.828}, "minus_measured": {"formation energy": -0.208}, "volume_above_measured_percent": -3.0, "vCPU_hours": 1.5, "longest_run": "Our DFT code, HSE06+D3 relaxation (8 atoms, 108 k-points, 6 steps): 2.3 min on 16 vCPUs (Intel Xeon)", "notes_on_the_results": {"notes": ["Its formation energy is from fcc Pt (space group Fm-3m, ferromagnetic in the lowest state that our search found in HSE06+D3, unlike the real metal; the moments lower it by about 40 meV per atom) and Si (space group Fd-3m)."]}}, {"method": "HSEsol", "program": "our DFT code", "values": {"formation energy": -0.824}, "minus_measured": {"formation energy": -0.204}, "volume_above_measured_percent": -0.9, "vCPU_hours": 1.9, "longest_run": "Our DFT code, HSEsol relaxation (8 atoms, 108 k-points, 6 steps): 3.5 min on 16 vCPUs (Intel Xeon)", "notes_on_the_results": {"notes": ["Its formation energy is from fcc Pt (space group Fm-3m, ferromagnetic in the lowest state that our search found in HSEsol, unlike the real metal) and Si (space group Fd-3m)."]}}, {"method": "PBE0", "program": "our DFT code", "values": {"formation energy": -0.793}, "minus_measured": {"formation energy": -0.173}, "volume_above_measured_percent": 0.9, "vCPU_hours": 1.5, "longest_run": "Our DFT code, PBE0 relaxation (8 atoms, 108 k-points, 4 steps): 1.8 min on 16 vCPUs (Intel Xeon)", "notes_on_the_results": {"notes": ["Its formation energy is from fcc Pt (space group Fm-3m, ferromagnetic in the lowest state that our search found in PBE0, unlike the real metal) and Si (space group Fd-3m)."]}}, {"method": "r²SCANh", "program": "our DFT code", "values": {"formation energy": -0.754}, "minus_measured": {"formation energy": -0.134}, "volume_above_measured_percent": 1.1, "vCPU_hours": 1.5, "longest_run": "Our DFT code, r²SCANh relaxation (8 atoms, 108 k-points, 4 steps): 1.9 min on 16 vCPUs (Intel Xeon)", "notes_on_the_results": {"notes": ["Its formation energy is from fcc Pt (space group Fm-3m, ferromagnetic in the lowest state that our search found in r²SCANh, unlike the real metal) and Si (space group Fd-3m)."]}}, {"method": "HSE06, corrected for spin–orbit coupling", "program": "our DFT code", "structure_from": "HSE06", "spin_orbit_shift_from": {"formation energy": "r²SCAN+SOC in our DFT code"}, "notes": ["Its formation energy is from fcc Pt (space group Fm-3m, ferromagnetic in the lowest state that our search found in HSE06, unlike the real metal; the moments lower it by about 40 meV per atom) and Si (space group Fd-3m)."], "values": {"formation energy": -0.757}, "minus_measured": {"formation energy": -0.137}, "H100_GPU_hours": 0.00088, "longest_run": "Our DFT code, r²SCAN+SOC single point with density of states (8 atoms, 200 k-points, 1,600-point k-mesh for the density of states): 3 s on one H100 GPU"}], "the RPA": [{"method": "RPA", "program": "VASP 6.6.1", "structure_from": "r²SCAN", "uncertainty_of_the_calculation": {"formation energy": 0.03, "cohesive energy": 0.14}, "notes": ["The RPA's orbitals, r²SCAN's and not PBEsol's, were chosen here partly because they matched measured energies and volumes slightly better, in tests that may have included this crystal."], "values": {"formation energy": -0.62, "cohesive energy": 5.65}, "minus_measured": {"formation energy": 0.0, "cohesive energy": -0.23}}]}, "without_a_value": [{"methods": ["AFQMC on cohesion, on r²SCAN in our DFT code"], "why": "Our set-up doesn't run it: As it's set up here, AFQMC walks closed shells at one k-point, so it takes only an insulator without moments, and this crystal isn't one."}, {"methods": ["diffusion Monte Carlo on cohesion, on r²SCAN in our DFT code"], "why": "Our set-up doesn't run it: As it's set up here, diffusion Monte Carlo takes only an insulator without moments, and this crystal isn't one."}]}